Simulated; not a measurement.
{"formula": "CrAs", "space_group": "Pnma", "property": "Sommerfeld coefficient", "units": {"Sommerfeld coefficient": "mJ/(mol K²)"}, "notes": ["A measured coefficient includes the enhancement of the electrons' mass by phonons and by spin fluctuations.", "A value from a ground state's bands leaves out spin–orbit coupling.", "Where a quantity has two measured values, the differences are from the first that is of the same thing as the calculation.", "The starting structure is a measured one from the Crystallography Open Database, with 8 atoms in the primitive cell.", "The ground states with a U are in PBE+U (U = 2.8 eV on Cr).", "Each ground state has the lowest of a few collinear magnetic orders, which needn't be the real crystal's.", "A method without structure_from relaxed the crystal itself. Its time sums all of its runs on this crystal, with any search of magnetic orders. A method with structure_from starts from that ground state, whose runs its time leaves out, and so does one with relaxed_again_from, which then relaxes the crystal by its own method. Runs on elements and free atoms, which many crystals share, are mostly left out too. Machines differ, so like runs' times can differ severalfold. K-points are counted before symmetry."], "measured": [{"quantity": "Sommerfeld coefficient", "value": 9.1, "conditions": "on a single crystal", "source": "quoted by Bao et al., arXiv:1412.0067, 2014"}, {"quantity": "Sommerfeld coefficient", "value": 7, "conditions": "roughly", "source": "quoted by Wu et al., National Science Review, 2019"}], "calculated": {"the local density approximation": [{"method": "LDA's bands alone, averaged over about 0.1 eV", "program": "our DFT code", "qualified_as": {"Sommerfeld coefficient": "in its own antiferromagnetic order"}, "values": {"Sommerfeld coefficient": 4.17}, "minus_measured": {"Sommerfeld coefficient": -4.93}, "magnetic_order": "antiferromagnetic, undecided", "vCPU_hours": 2.3, "longest_run": "Our DFT code, LDA single point (8 atoms, 240 k-points, spin-polarised, light settings): 89 s on 16 vCPUs (Intel Xeon)"}], "GGAs": [{"method": "AM05's bands alone, averaged over about 0.1 eV", "program": "VASP 6.6.1", "qualified_as": {"Sommerfeld coefficient": "in its own antiferromagnetic order"}, "values": {"Sommerfeld coefficient": 4.29}, "minus_measured": {"Sommerfeld coefficient": -4.81}, "magnetic_order": "antiferromagnetic"}, {"method": "BLYP's bands alone, averaged over about 0.1 eV", "program": "our DFT code", "qualified_as": {"Sommerfeld coefficient": "in its own antiferromagnetic order"}, "values": {"Sommerfeld coefficient": 1.93}, "minus_measured": {"Sommerfeld coefficient": -7.17}, "magnetic_order": "antiferromagnetic", "vCPU_hours": 2.1, "longest_run": "Our DFT code, BLYP single point (16 atoms, 112 k-points, spin-polarised, light settings): 51 s on 4 vCPUs (Intel Xeon)"}, {"method": "PBE's bands alone, averaged over about 0.1 eV", "program": "our DFT code", "qualified_as": {"Sommerfeld coefficient": "in its own antiferromagnetic order"}, "values": {"Sommerfeld coefficient": 1.99}, "minus_measured": {"Sommerfeld coefficient": -7.11}, "magnetic_order": "antiferromagnetic", "vCPU_hours": 1.6, "longest_run": "Our DFT code, PBE single point (8 atoms, 672 k-points, spin-polarised): 56 s on 4 vCPUs (Intel Xeon)"}, {"method": "PBEsol's bands alone, averaged over about 0.1 eV", "program": "our DFT code", "qualified_as": {"Sommerfeld coefficient": "in its own antiferromagnetic order"}, "values": {"Sommerfeld coefficient": 1.82}, "minus_measured": {"Sommerfeld coefficient": -7.28}, "magnetic_order": "antiferromagnetic", "vCPU_hours": 2.1, "longest_run": "Our DFT code, PBEsol relaxation (16 atoms, 160 k-points, spin-polarised, 6 steps): 89 s on 16 vCPUs (Intel Xeon)"}, {"method": "revPBE's bands alone, averaged over about 0.1 eV", "program": "our DFT code", "qualified_as": {"Sommerfeld coefficient": "in its own antiferromagnetic order"}, "values": {"Sommerfeld coefficient": 2.7}, "minus_measured": {"Sommerfeld coefficient": -6.4}, "magnetic_order": "antiferromagnetic", "vCPU_hours": 1.3, "longest_run": "Our DFT code, revPBE single point (16 atoms, 112 k-points, spin-polarised, light settings): 48 s on 4 vCPUs (Intel Xeon)"}, {"method": "RPBE's bands alone, averaged over about 0.1 eV", "program": "our DFT code", "qualified_as": {"Sommerfeld coefficient": "in its own antiferromagnetic order"}, "values": {"Sommerfeld coefficient": 2.7}, "minus_measured": {"Sommerfeld coefficient": -6.4}, "magnetic_order": "antiferromagnetic", "vCPU_hours": 1.3, "longest_run": "Our DFT code, RPBE relaxation (8 atoms, 320 k-points, spin-polarised, 7 steps): 56 s on 16 vCPUs (Intel Xeon)"}], "GGAs with dispersion forces": [{"method": "BEEF-vdW's bands alone, averaged over about 0.1 eV", "program": "VASP 6.6.1", "qualified_as": {"Sommerfeld coefficient": "in its own antiferromagnetic order"}, "values": {"Sommerfeld coefficient": 2.73}, "minus_measured": {"Sommerfeld coefficient": -6.37}, "magnetic_order": "antiferromagnetic"}, {"method": "optB86b-vdW's bands alone, averaged over about 0.1 eV", "program": "VASP 6.6.1", "qualified_as": {"Sommerfeld coefficient": "in its own antiferromagnetic order"}, "values": {"Sommerfeld coefficient": 1.94}, "minus_measured": {"Sommerfeld coefficient": -7.16}, "magnetic_order": "antiferromagnetic"}, {"method": "optB88-vdW's bands alone, averaged over about 0.1 eV", "program": "VASP 6.6.1", "qualified_as": {"Sommerfeld coefficient": "in its own antiferromagnetic order"}, "values": {"Sommerfeld coefficient": 2.85}, "minus_measured": {"Sommerfeld coefficient": -6.25}, "magnetic_order": "antiferromagnetic"}, {"method": "PBE+D3's bands alone, averaged over about 0.1 eV", "program": "our DFT code", "qualified_as": {"Sommerfeld coefficient": "in its own antiferromagnetic order"}, "values": {"Sommerfeld coefficient": 1.76}, "minus_measured": {"Sommerfeld coefficient": -7.34}, "magnetic_order": "antiferromagnetic", "vCPU_hours": 1.8, "longest_run": "Our DFT code, PBE+D3 relaxation (16 atoms, 160 k-points, spin-polarised, 6 steps): 2.2 min on 16 vCPUs (Intel Xeon)"}, {"method": "rev-vdW-DF2's bands alone, averaged over about 0.1 eV", "program": "VASP 6.6.1", "qualified_as": {"Sommerfeld coefficient": "in its own antiferromagnetic order"}, "values": {"Sommerfeld coefficient": 1.96}, "minus_measured": {"Sommerfeld coefficient": -7.14}, "magnetic_order": "antiferromagnetic"}, {"method": "revPBE+D3's bands alone, averaged over about 0.1 eV", "program": "our DFT code", "qualified_as": {"Sommerfeld coefficient": "in its own antiferromagnetic order"}, "values": {"Sommerfeld coefficient": 1.66}, "minus_measured": {"Sommerfeld coefficient": -7.44}, "magnetic_order": "antiferromagnetic", "vCPU_hours": 1.3, "longest_run": "Our DFT code, revPBE+D3 single point (8 atoms, 720 k-points, spin-polarised): 61 s on 4 vCPUs (Intel Xeon)"}, {"method": "rVV10's bands alone, averaged over about 0.1 eV", "program": "VASP 6.6.1", "qualified_as": {"Sommerfeld coefficient": "in its own antiferromagnetic order"}, "values": {"Sommerfeld coefficient": 2.07}, "minus_measured": {"Sommerfeld coefficient": -7.03}, "magnetic_order": "antiferromagnetic"}, {"method": "vdW-DF-cx's bands alone, averaged over about 0.1 eV", "program": "VASP 6.6.1", "qualified_as": {"Sommerfeld coefficient": "in its own antiferromagnetic order"}, "values": {"Sommerfeld coefficient": 1.89}, "minus_measured": {"Sommerfeld coefficient": -7.21}, "magnetic_order": "antiferromagnetic"}, {"method": "vdW-DF2's bands alone, averaged over about 0.1 eV", "program": "VASP 6.6.1", "qualified_as": {"Sommerfeld coefficient": "in its own antiferromagnetic order"}, "values": {"Sommerfeld coefficient": 1.84}, "minus_measured": {"Sommerfeld coefficient": -7.26}, "magnetic_order": "antiferromagnetic"}, {"method": "vdW-DF3-opt2's bands alone, averaged over about 0.1 eV", "program": "VASP 6.6.1", "qualified_as": {"Sommerfeld coefficient": "in its own antiferromagnetic order"}, "values": {"Sommerfeld coefficient": 1.95}, "minus_measured": {"Sommerfeld coefficient": -7.15}, "magnetic_order": "antiferromagnetic"}], "meta-GGAs": [{"method": "LAK's bands alone, averaged over about 0.1 eV", "program": "VASP 6.6.1", "qualified_as": {"Sommerfeld coefficient": "in its own antiferromagnetic order"}, "values": {"Sommerfeld coefficient": 1.06}, "minus_measured": {"Sommerfeld coefficient": -8.04}, "magnetic_order": "antiferromagnetic"}, {"method": "MS2's bands alone, averaged over about 0.1 eV", "program": "VASP 6.6.1", "qualified_as": {"Sommerfeld coefficient": "in its own antiferromagnetic order"}, "values": {"Sommerfeld coefficient": 0.983}, "minus_measured": {"Sommerfeld coefficient": -8.117}, "magnetic_order": "antiferromagnetic"}, {"method": "OFR2's bands alone, averaged over about 0.1 eV", "program": "VASP 6.6.1", "qualified_as": {"Sommerfeld coefficient": "in its own antiferromagnetic order"}, "values": {"Sommerfeld coefficient": 1.68}, "minus_measured": {"Sommerfeld coefficient": -7.42}, "magnetic_order": "antiferromagnetic"}, {"method": "revTPSS's bands alone, averaged over about 0.1 eV", "program": "VASP 6.6.1", "qualified_as": {"Sommerfeld coefficient": "in its own antiferromagnetic order"}, "values": {"Sommerfeld coefficient": 2.41}, "minus_measured": {"Sommerfeld coefficient": -6.69}, "magnetic_order": "antiferromagnetic"}, {"method": "r²SCAN's bands alone, averaged over about 0.1 eV", "program": "our DFT code", "qualified_as": {"Sommerfeld coefficient": "in its own antiferromagnetic order"}, "values": {"Sommerfeld coefficient": 1.49}, "minus_measured": {"Sommerfeld coefficient": -7.61}, "magnetic_order": "antiferromagnetic", "vCPU_hours": 3.5, "longest_run": "Our DFT code, r²SCAN relaxation (16 atoms, 160 k-points, spin-polarised, 6 steps): 54 s on 16 vCPUs (Intel Xeon)"}, {"method": "r²SCAN's bands alone, averaged over about 0.1 eV", "program": "VASP 6.6.1", "qualified_as": {"Sommerfeld coefficient": "in its own antiferromagnetic order"}, "values": {"Sommerfeld coefficient": 1.49}, "minus_measured": {"Sommerfeld coefficient": -7.61}, "magnetic_order": "antiferromagnetic"}, {"method": "r²SCAN+D3's bands alone, averaged over about 0.1 eV", "program": "our DFT code", "qualified_as": {"Sommerfeld coefficient": "in its own antiferromagnetic order"}, "values": {"Sommerfeld coefficient": 1.48}, "minus_measured": {"Sommerfeld coefficient": -7.62}, "magnetic_order": "antiferromagnetic", "vCPU_hours": 4.0, "longest_run": "Our DFT code, r²SCAN+D3 single point (8 atoms, 648 k-points, spin-polarised): 63 s on 16 vCPUs (Intel Xeon)"}, {"method": "r²SCAN+D4's bands alone, averaged over about 0.1 eV", "program": "our DFT code", "qualified_as": {"Sommerfeld coefficient": "in its own antiferromagnetic order"}, "values": {"Sommerfeld coefficient": 1.48}, "minus_measured": {"Sommerfeld coefficient": -7.62}, "magnetic_order": "antiferromagnetic", "vCPU_hours": 4.0, "longest_run": "Our DFT code, r²SCAN+D4 single point (8 atoms, 224 k-points, spin-polarised, light settings): 62 s on 4 vCPUs (Intel Xeon)"}, {"method": "r²SCAN+rVV10's bands alone, averaged over about 0.1 eV", "program": "our DFT code", "qualified_as": {"Sommerfeld coefficient": "in its own antiferromagnetic order"}, "values": {"Sommerfeld coefficient": 1.49}, "minus_measured": {"Sommerfeld coefficient": -7.61}, "magnetic_order": "antiferromagnetic", "vCPU_hours": 3.6, "longest_run": "Our DFT code, r²SCAN+rVV10 relaxation (16 atoms, 180 k-points, spin-polarised, 6 steps): 54 s on 16 vCPUs (AMD EPYC)"}, {"method": "SCAN's bands alone, averaged over about 0.1 eV", "program": "VASP 6.6.1", "qualified_as": {"Sommerfeld coefficient": "in its own antiferromagnetic order"}, "values": {"Sommerfeld coefficient": 0.953}, "minus_measured": {"Sommerfeld coefficient": -8.147}, "magnetic_order": "antiferromagnetic"}], "functionals with a Hubbard U": [{"method": "PBE+U's bands alone, averaged over about 0.1 eV", "program": "our DFT code", "qualified_as": {"Sommerfeld coefficient": "in its own ferromagnetic order"}, "values": {"Sommerfeld coefficient": 1.52}, "minus_measured": {"Sommerfeld coefficient": -7.58}, "magnetic_order": "ferromagnetic", "vCPU_hours": 2.2, "longest_run": "Our DFT code, PBE+U single point (16 atoms, 112 k-points, spin-polarised, light settings): 1.7 min on 4 vCPUs (Intel Xeon)"}]}, "notes_on_the_results": {"notes_on_several_methods": [{"methods": ["BLYP's bands alone, averaged over about 0.1 eV", "vdW-DF2's bands alone, averaged over about 0.1 eV", "LAK's bands alone, averaged over about 0.1 eV", "MS2's bands alone, averaged over about 0.1 eV", "r²SCAN's bands alone, averaged over about 0.1 eV", "r²SCAN+D3's bands alone, averaged over about 0.1 eV", "r²SCAN+D4's bands alone, averaged over about 0.1 eV", "r²SCAN+rVV10's bands alone, averaged over about 0.1 eV", "SCAN's bands alone, averaged over about 0.1 eV", "PBE+U's bands alone, averaged over about 0.1 eV"], "note": "Its relaxed structure has space group P6_3/mmc."}]}}